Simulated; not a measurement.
{"formula": "Ba2BiFeS5", "space_group": "Pnma", "property": "magnetic order and moments", "units": {"spin moment of Fe": "μB"}, "notes": ["A real order can be non-collinear, or repeat over a longer distance than any of the few arrangements that are calculated.", "An ordered moment that is measured by neutrons includes the orbital part, and in an antiferromagnet is lowered by zero-point fluctuations of the spins, while a calculated one is the spin within a sphere.", "An atom's calculated moment is the spin within a sphere whose radius is about 0.4 of its shortest bond. That isn't what is measured: in an ionic crystal it leaves out part of the ion's spin, a tenth in one test. So no difference from a measured moment is worked out.", "A calculated order is given here only by its sort, so an antiferromagnetic one may have another pattern than the measured one.", "The measured volume is a single paper's, mostly at room temperature, and other papers' can differ from it by 1 or 2%.", "A hybrid's magnetic order is among a few collinear orders from r²SCAN's search.", "A ground state's spin moment of Fe is of the spin within an atomic sphere.", "A ground state's magnetic order is among collinear orders.", "The starting structure is a measured one from the Crystallography Open Database, with 36 atoms in the primitive cell.", "The ground states with a U are in PBE+U (U = 3.5 eV on Fe).", "Each ground state has the lowest of a few collinear magnetic orders, which needn't be the real crystal's.", "A method without structure_from relaxed the crystal itself. Its time sums all of its runs on this crystal, with any search of magnetic orders. A method with structure_from starts from that ground state, whose runs its time leaves out, and so does one with relaxed_again_from, which then relaxes the crystal by its own method. Runs on elements and free atoms, which many crystals share, are mostly left out too. Machines differ, so like runs' times can differ severalfold. K-points are counted before symmetry."], "measured": [{"quantity": "magnetic order", "value": "antiferromagnetic", "conditions": "at 2 K, by neutron diffraction, on a powder", "source": "Sheath et al., Inorganic Chemistry, 2024"}, {"quantity": "ordered moment of Fe", "value": 3.78, "conditions": "at a low temperature, by neutron diffraction, on a powder", "source": "Sheath et al., Inorganic Chemistry, 2024"}], "calculated": {"the local density approximation": [{"method": "LDA", "program": "our DFT code", "values": {"magnetic order": "antiferromagnetic", "spin moment of Fe": 2.98}, "volume_above_measured_percent": -9.6, "vCPU_hours": 5.3, "longest_run": "Our DFT code, LDA single point with band energies (72 atoms, 32 k-points, bands at 59 k-points, spin-polarised): 4.0 min on 16 vCPUs (Intel Xeon)"}], "GGAs": [{"method": "AM05", "program": "VASP 6.6.1", "values": {"magnetic order": "antiferromagnetic", "spin moment of Fe": 3.16}, "volume_above_measured_percent": -2.5}, {"method": "BLYP", "program": "our DFT code", "values": {"magnetic order": "antiferromagnetic", "spin moment of Fe": 3.3}, "volume_above_measured_percent": 11.5, "vCPU_hours": 5.3, "longest_run": "Our DFT code, BLYP single point with band energies (72 atoms, 16 k-points, bands at 56 k-points, spin-polarised): 6.0 min on 16 vCPUs (AMD EPYC)"}, {"method": "PBE", "program": "our DFT code", "values": {"magnetic order": "antiferromagnetic", "spin moment of Fe": 3.26}, "volume_above_measured_percent": 2.9, "vCPU_hours": 5.8, "longest_run": "Our DFT code, PBE single point with band energies (72 atoms, 24 k-points, bands at 56 k-points, spin-polarised): 8.3 min on 16 vCPUs (Intel Xeon)"}, {"method": "PBEsol", "program": "our DFT code", "values": {"magnetic order": "antiferromagnetic", "spin moment of Fe": 3.13}, "volume_above_measured_percent": -5.3, "vCPU_hours": 5.0, "longest_run": "Our DFT code, PBEsol single point with band energies (72 atoms, 32 k-points, bands at 59 k-points, spin-polarised): 4.9 min on 16 vCPUs (Intel Xeon)"}, {"method": "revPBE", "program": "our DFT code", "values": {"magnetic order": "antiferromagnetic", "spin moment of Fe": 3.32}, "volume_above_measured_percent": 7.8, "vCPU_hours": 4.6, "longest_run": "Our DFT code, revPBE single point with band energies (72 atoms, 24 k-points, bands at 56 k-points, spin-polarised): 4.4 min on 16 vCPUs (Intel Xeon)"}, {"method": "RPBE", "program": "our DFT code", "values": {"magnetic order": "antiferromagnetic", "spin moment of Fe": 3.35}, "volume_above_measured_percent": 9.6, "vCPU_hours": 5.5, "longest_run": "Our DFT code, RPBE single point with band energies (72 atoms, 24 k-points, bands at 56 k-points, spin-polarised): 6.1 min on 16 vCPUs (Intel Xeon)"}], "GGAs with dispersion forces": [{"method": "PBE+D3", "program": "our DFT code", "values": {"magnetic order": "antiferromagnetic", "spin moment of Fe": 3.2}, "volume_above_measured_percent": -3.8, "vCPU_hours": 6.3, "longest_run": "Our DFT code, PBE+D3 single point with band energies (72 atoms, 32 k-points, bands at 49 k-points, spin-polarised): 8.0 min on 16 vCPUs (Intel Xeon)"}, {"method": "revPBE+D3", "program": "our DFT code", "values": {"magnetic order": "antiferromagnetic", "spin moment of Fe": 3.22}, "volume_above_measured_percent": -5.1, "vCPU_hours": 6.2, "longest_run": "Our DFT code, revPBE+D3 single point with band energies (72 atoms, 32 k-points, bands at 59 k-points, spin-polarised): 9.7 min on 16 vCPUs (Intel Xeon)"}], "meta-GGAs": [{"method": "LAK", "program": "VASP 6.6.1", "values": {"magnetic order": "antiferromagnetic", "spin moment of Fe": 3.64}, "volume_above_measured_percent": 7.3}, {"method": "r²SCAN", "program": "our DFT code", "values": {"magnetic order": "antiferromagnetic", "spin moment of Fe": 3.48}, "volume_above_measured_percent": 2.4, "vCPU_hours": 6.4, "longest_run": "Our DFT code, r²SCAN single point with band energies (72 atoms, 24 k-points, bands at 27 k-points, spin-polarised): 6.7 min on 16 vCPUs (Intel Xeon)"}, {"method": "r²SCAN", "program": "VASP 6.6.1", "values": {"magnetic order": "antiferromagnetic", "spin moment of Fe": 3.49}, "volume_above_measured_percent": 2.4}, {"method": "r²SCAN+D3", "program": "our DFT code", "values": {"magnetic order": "antiferromagnetic", "spin moment of Fe": 3.47}, "volume_above_measured_percent": -0.2, "vCPU_hours": 6.2, "longest_run": "Our DFT code, r²SCAN+D3 single point with band energies (72 atoms, 24 k-points, bands at 17 k-points, spin-polarised): 4.7 min on 16 vCPUs (Intel Xeon)"}, {"method": "r²SCAN+D4", "program": "our DFT code", "values": {"magnetic order": "antiferromagnetic", "spin moment of Fe": 3.47}, "volume_above_measured_percent": 0.6, "vCPU_hours": 5.7, "longest_run": "Our DFT code, r²SCAN+D4 single point with band energies (72 atoms, 24 k-points, bands at 27 k-points, spin-polarised): 3.5 min on 16 vCPUs (Intel Xeon)"}, {"method": "r²SCAN+rVV10", "program": "our DFT code", "values": {"magnetic order": "antiferromagnetic", "spin moment of Fe": 3.47}, "volume_above_measured_percent": -0.4, "vCPU_hours": 4.5, "longest_run": "Our DFT code, r²SCAN+rVV10 single point with band energies (72 atoms, 24 k-points, bands at 33 k-points, spin-polarised): 3.5 min on 16 vCPUs (AMD EPYC)"}], "functionals with a Hubbard U": [{"method": "PBE+U", "program": "our DFT code", "values": {"magnetic order": "antiferromagnetic", "spin moment of Fe": 3.51}, "volume_above_measured_percent": 4.2, "vCPU_hours": 4.9, "longest_run": "Our DFT code, PBE+U single point with band energies (72 atoms, 24 k-points, bands at 32 k-points, spin-polarised): 4.1 min on 16 vCPUs (Intel Xeon)"}], "hybrid functionals": [{"method": "B3LYP", "program": "our DFT code", "values": {"magnetic order": "antiferromagnetic", "spin moment of Fe": 3.62}, "volume_above_measured_percent": 9.8, "vCPU_hours": 28, "longest_run": "Our DFT code, B3LYP single point (72 atoms, 2 k-points, spin-polarised): 17 min on 32 vCPUs (AMD EPYC)"}, {"method": "HSE06", "program": "our DFT code", "values": {"magnetic order": "antiferromagnetic", "spin moment of Fe": 3.68}, "volume_above_measured_percent": 3.0, "vCPU_hours": 25, "longest_run": "Our DFT code, HSE06 single point (72 atoms, 2 k-points, spin-polarised): 15 min on 32 vCPUs (AMD EPYC)"}, {"method": "HSE06+D3", "program": "our DFT code", "values": {"magnetic order": "antiferromagnetic", "spin moment of Fe": 3.64}, "volume_above_measured_percent": -4.5, "vCPU_hours": 21, "longest_run": "Our DFT code, HSE06+D3 single point (72 atoms, 2 k-points, spin-polarised): 13 min on 32 vCPUs (AMD EPYC)"}, {"method": "HSEsol", "program": "our DFT code", "values": {"magnetic order": "antiferromagnetic", "spin moment of Fe": 3.62}, "volume_above_measured_percent": -1.9, "vCPU_hours": 146, "longest_run": "Our DFT code, HSEsol relaxation (72 atoms, 2 k-points, spin-polarised, 8 steps): 1.9 h on 32 vCPUs (AMD EPYC)"}, {"method": "PBE0", "program": "our DFT code", "values": {"magnetic order": "antiferromagnetic", "spin moment of Fe": 3.68}, "volume_above_measured_percent": 3.0, "vCPU_hours": 26, "longest_run": "Our DFT code, PBE0 single point (72 atoms, 2 k-points, spin-polarised): 19 min on 32 vCPUs (AMD EPYC)"}, {"method": "r²SCAN0", "program": "our DFT code", "values": {"magnetic order": "antiferromagnetic", "spin moment of Fe": 3.79}, "volume_above_measured_percent": 3.0, "vCPU_hours": 39, "longest_run": "Our DFT code, r²SCAN0 single point (72 atoms, 2 k-points, spin-polarised): 30 min on 32 vCPUs (Intel Xeon)"}, {"method": "r²SCANh", "program": "our DFT code", "values": {"magnetic order": "antiferromagnetic", "spin moment of Fe": 3.62}, "volume_above_measured_percent": 2.6, "vCPU_hours": 36, "longest_run": "Our DFT code, r²SCANh single point (72 atoms, 2 k-points, spin-polarised): 35 min on 32 vCPUs (Intel Xeon)"}]}, "without_a_value": [{"methods": ["BEEF-vdW in VASP"], "why": "It gave no result. VASP was stopped at our time limit for one cycle."}, {"methods": ["vdW-DF2 in VASP", "rev-vdW-DF2 in VASP", "optB86b-vdW in VASP", "optB88-vdW in VASP", "vdW-DF-cx in VASP", "vdW-DF3-opt2 in VASP", "rVV10 in VASP", "revTPSS in VASP"], "why": "It gave no result. It was stopped before it finished."}, {"methods": ["SCAN in VASP"], "why": "Our set-up doesn't run it."}, {"methods": ["MS2 in VASP"], "why": "It gave no result. VASP ran short of memory."}, {"methods": ["OFR2 in VASP"], "why": "Our set-up doesn't run it."}]}